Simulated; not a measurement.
{"formula": "HfCo2", "space_group": "Fd-3m", "property": "magnetic order and moments", "units": {}, "notes": ["The measured volume is a single paper's, mostly at room temperature, and other papers' can differ from it by 1 or 2%.", "The starting structure is a measured one from the Crystallography Open Database, with 6 atoms in the primitive cell.", "Each ground state has the lowest of a few collinear magnetic orders, which needn't be the real crystal's.", "A method without structure_from relaxed the crystal itself. Its time sums all of its runs on this crystal, with any search of magnetic orders. A method with structure_from starts from that ground state, whose runs its time leaves out, and so does one with relaxed_again_from, which then relaxes the crystal by its own method. Runs on elements and free atoms, which many crystals share, are mostly left out too. Machines differ, so like runs' times can differ severalfold. K-points are counted before symmetry."], "measured": [{"quantity": "magnetic order", "value": "none", "source": "quoted by Difalco et al., Journal of Alloys and Compounds, 2022"}], "calculated": {"the local density approximation": [{"method": "LDA, among collinear orders", "program": "our DFT code", "values": {"magnetic order": "none"}, "volume_above_measured_percent": -8.4, "vCPU_hours": 0.12, "longest_run": "Our DFT code, LDA single point (12 atoms, 256 k-points, spin-polarised, light settings): 23 s on 4 vCPUs (AMD EPYC)"}], "GGAs": [{"method": "AM05, among collinear orders", "program": "VASP 6.6.1", "qualified_as": {"magnetic order": "its energy against the other sort of order wasn't established"}, "values": {"magnetic order": "ferromagnetic"}, "volume_above_measured_percent": -5.8}, {"method": "BLYP, among collinear orders", "program": "our DFT code", "values": {"magnetic order": "ferromagnetic"}, "volume_above_measured_percent": 2.9, "vCPU_hours": 0.25, "longest_run": "Our DFT code, BLYP single point (12 atoms, 256 k-points, spin-polarised, light settings): 75 s on 4 vCPUs (AMD EPYC)"}, {"method": "PBE, among collinear orders", "program": "VASP 6.6.1", "values": {"magnetic order": "ferromagnetic"}, "volume_above_measured_percent": -0.7}, {"method": "PBE, among collinear orders", "program": "our DFT code", "values": {"magnetic order": "ferromagnetic"}, "volume_above_measured_percent": -0.5, "vCPU_hours": 0.46, "longest_run": "Our DFT code, PBE single point (12 atoms, 256 k-points, spin-polarised, light settings): 71 s on 4 vCPUs (AMD EPYC)"}, {"method": "PBEsol, among collinear orders", "program": "our DFT code", "qualified_as": {"magnetic order": "undecided"}, "values": {"magnetic order": "ferromagnetic"}, "volume_above_measured_percent": -5.3, "vCPU_hours": 0.21, "longest_run": "Our DFT code, PBEsol single point (12 atoms, 256 k-points, spin-polarised, light settings): 53 s on 4 vCPUs (AMD EPYC)"}, {"method": "PBEsol, among collinear orders", "program": "VASP 6.6.1", "qualified_as": {"magnetic order": "its energy against the other sort of order wasn't established"}, "values": {"magnetic order": "ferromagnetic"}, "volume_above_measured_percent": -5.5}, {"method": "revPBE, among collinear orders", "program": "our DFT code", "values": {"magnetic order": "ferromagnetic"}, "volume_above_measured_percent": 1.5, "vCPU_hours": 0.49, "longest_run": "Our DFT code, revPBE single point (12 atoms, 256 k-points, spin-polarised, light settings): 80 s on 4 vCPUs (AMD EPYC)"}, {"method": "RPBE, among collinear orders", "program": "our DFT code", "values": {"magnetic order": "ferromagnetic"}, "volume_above_measured_percent": 2.3, "vCPU_hours": 0.56, "longest_run": "Our DFT code, RPBE single point (12 atoms, 256 k-points, spin-polarised, light settings): 54 s on 4 vCPUs (AMD EPYC)"}], "GGAs with dispersion forces": [{"method": "BEEF-vdW, among collinear orders", "program": "VASP 6.6.1", "values": {"magnetic order": "ferromagnetic"}, "volume_above_measured_percent": 1.1}, {"method": "optB86b-vdW, among collinear orders", "program": "VASP 6.6.1", "qualified_as": {"magnetic order": "undecided"}, "values": {"magnetic order": "ferromagnetic"}, "volume_above_measured_percent": -3.5}, {"method": "optB88-vdW, among collinear orders", "program": "VASP 6.6.1", "qualified_as": {"magnetic order": "undecided"}, "values": {"magnetic order": "ferromagnetic"}, "volume_above_measured_percent": -2.5}, {"method": "PBE+D3, among collinear orders", "program": "our DFT code", "qualified_as": {"magnetic order": "undecided"}, "values": {"magnetic order": "ferromagnetic"}, "volume_above_measured_percent": -3.9, "vCPU_hours": 0.64, "longest_run": "Our DFT code, PBE+D3 single point (6 atoms, 432 k-points, spin-polarised, light settings): 83 s on 16 vCPUs (Intel Xeon)"}, {"method": "rev-vdW-DF2, among collinear orders", "program": "VASP 6.6.1", "qualified_as": {"magnetic order": "undecided"}, "values": {"magnetic order": "ferromagnetic"}, "volume_above_measured_percent": -3.8}, {"method": "revPBE+D3, among collinear orders", "program": "our DFT code", "qualified_as": {"magnetic order": "undecided"}, "values": {"magnetic order": "ferromagnetic"}, "volume_above_measured_percent": -4.5, "vCPU_hours": 0.46, "longest_run": "Our DFT code, revPBE+D3 single point (12 atoms, 256 k-points, spin-polarised, light settings): 67 s on 4 vCPUs (AMD EPYC)"}, {"method": "rVV10, among collinear orders", "program": "VASP 6.6.1", "values": {"magnetic order": "none"}, "volume_above_measured_percent": -0.2}, {"method": "vdW-DF-cx, among collinear orders", "program": "VASP 6.6.1", "qualified_as": {"magnetic order": "undecided"}, "values": {"magnetic order": "ferromagnetic"}, "volume_above_measured_percent": -5.2}, {"method": "vdW-DF2, among collinear orders", "program": "VASP 6.6.1", "values": {"magnetic order": "ferromagnetic"}, "volume_above_measured_percent": 5.1}, {"method": "vdW-DF3-opt2, among collinear orders", "program": "VASP 6.6.1", "qualified_as": {"magnetic order": "undecided"}, "values": {"magnetic order": "ferromagnetic"}, "volume_above_measured_percent": -4.1}], "meta-GGAs": [{"method": "LAK, among collinear orders", "program": "VASP 6.6.1", "values": {"magnetic order": "ferromagnetic"}, "volume_above_measured_percent": 6.2}, {"method": "MS2, among collinear orders", "program": "VASP 6.6.1", "notes": ["In our tests on magnetic metals, MS2's runs in VASP on one structure settled in states up to 0.17 eV per atom apart."], "values": {"magnetic order": "ferromagnetic"}, "volume_above_measured_percent": -2.0}, {"method": "OFR2, among collinear orders", "program": "VASP 6.6.1", "values": {"magnetic order": "ferromagnetic"}, "volume_above_measured_percent": -3.5}, {"method": "revTPSS, among collinear orders", "program": "VASP 6.6.1", "values": {"magnetic order": "ferromagnetic"}, "volume_above_measured_percent": -4.5}, {"method": "r²SCAN+D3, among collinear orders", "program": "our DFT code", "notes": ["In our tests, without D3, r²SCAN made most magnetic metals' net moments too large, a few by over half. A weak moment can be several times too large, and even a large one may not be real."], "values": {"magnetic order": "ferromagnetic"}, "volume_above_measured_percent": -1.7, "vCPU_hours": 0.73, "longest_run": "Our DFT code, r²SCAN+D3 relaxation (12 atoms, 256 k-points, spin-polarised, 9 steps): 60 s on 16 vCPUs (Intel Xeon)"}, {"method": "r²SCAN+D4, among collinear orders", "program": "our DFT code", "notes": ["In our tests, without D4, r²SCAN made most magnetic metals' net moments too large, a few by over half. A weak moment can be several times too large, and even a large one may not be real."], "values": {"magnetic order": "ferromagnetic"}, "volume_above_measured_percent": -0.9, "vCPU_hours": 0.56, "longest_run": "Our DFT code, r²SCAN+D4 single point (12 atoms, 578 k-points, spin-polarised): 37 s on 16 vCPUs (Intel Xeon)"}, {"method": "r²SCAN+rVV10, among collinear orders", "program": "our DFT code", "notes": ["In our tests, without rVV10, r²SCAN made most magnetic metals' net moments too large, a few by over half. A weak moment can be several times too large, and even a large one may not be real."], "values": {"magnetic order": "ferromagnetic"}, "volume_above_measured_percent": -1.4, "vCPU_hours": 0.65, "longest_run": "Our DFT code, r²SCAN+rVV10 relaxation (12 atoms, 256 k-points, spin-polarised, 8 steps): 47 s on 16 vCPUs (AMD EPYC)"}, {"method": "r²SCAN, among collinear orders", "program": "our DFT code", "notes": ["In our tests r²SCAN made most magnetic metals' net moments too large, a few by over half. A weak moment can be several times too large, and even a large one may not be real."], "values": {"magnetic order": "ferromagnetic"}, "volume_above_measured_percent": -0.3, "vCPU_hours": 0.61, "longest_run": "Our DFT code, r²SCAN single point (12 atoms, 256 k-points, spin-polarised, light settings): 33 s on 4 vCPUs (AMD EPYC)"}, {"method": "r²SCAN, among collinear orders", "program": "VASP 6.6.1", "notes": ["In our tests r²SCAN made most magnetic metals' net moments too large, a few by over half. A weak moment can be several times too large, and even a large one may not be real."], "values": {"magnetic order": "ferromagnetic"}, "volume_above_measured_percent": -0.8}, {"method": "r²SCAN, among collinear orders", "program": "ABINIT 10.8.3", "notes": ["In our tests r²SCAN made most magnetic metals' net moments too large, a few by over half. A weak moment can be several times too large, and even a large one may not be real."], "values": {"magnetic order": "ferromagnetic"}, "volume_above_measured_percent": -0.1}], "hybrid functionals": [{"method": "B3LYP, among a few collinear orders from r²SCAN's search", "program": "our DFT code", "qualified_as": {"magnetic order": "its energy against the other sort of order wasn't established"}, "values": {"magnetic order": "antiferromagnetic"}, "volume_above_measured_percent": 10.6, "vCPU_hours": 86, "longest_run": "Our DFT code, B3LYP relaxation (12 atoms, 108 k-points, spin-polarised, 8 steps): 94 min on 32 vCPUs (AMD EPYC)"}, {"method": "HSE06+D3, among a few collinear orders from r²SCAN's search", "program": "our DFT code", "qualified_as": {"magnetic order": "its energy against the other sort of order wasn't established"}, "values": {"magnetic order": "ferromagnetic"}, "volume_above_measured_percent": -1.0, "vCPU_hours": 14, "longest_run": "Our DFT code, HSE06+D3 single point (12 atoms, 108 k-points, spin-polarised): 15 min on 32 vCPUs (Intel Xeon)"}, {"method": "HSE06, among a few collinear orders from r²SCAN's search", "program": "our DFT code", "notes": ["In a magnetic alloy or element, HSE06 has several states of the d orbitals, and one of lower symmetry may lie below this one. In our tests in HSE06 one did in four of eight such metals, by 0.04 to 0.21 eV per atom. Opposed spins can themselves lower the symmetry and reach such a state, so the difference between the two orders may be off by as much."], "values": {"magnetic order": "antiferromagnetic"}, "volume_above_measured_percent": 9.0, "vCPU_hours": 36, "longest_run": "Our DFT code, HSE06 relaxation (12 atoms, 108 k-points, spin-polarised, 8 steps): 37 min on 32 vCPUs (Intel Xeon)"}, {"method": "HSEsol, among a few collinear orders from r²SCAN's search", "program": "our DFT code", "qualified_as": {"magnetic order": "undecided"}, "notes": ["In a magnetic alloy or element, HSEsol has several states of the d orbitals, and one of lower symmetry may lie below this one. In our tests in HSE06 one did in four of eight such metals, by 0.04 to 0.21 eV per atom. Opposed spins can themselves lower the symmetry and reach such a state, so the difference between the two orders may be off by as much."], "values": {"magnetic order": "antiferromagnetic"}, "volume_above_measured_percent": 4.4, "vCPU_hours": 37, "longest_run": "Our DFT code, HSEsol relaxation (12 atoms, 108 k-points, spin-polarised, 7 steps): 31 min on 32 vCPUs (Intel Xeon)"}, {"method": "PBE0, among a few collinear orders from r²SCAN's search", "program": "our DFT code", "notes": ["In a magnetic alloy or element, PBE0 has several states of the d orbitals, and one of lower symmetry may lie below this one. In our tests in HSE06 one did in four of eight such metals, by 0.04 to 0.21 eV per atom. Opposed spins can themselves lower the symmetry and reach such a state, so the difference between the two orders may be off by as much."], "values": {"magnetic order": "antiferromagnetic"}, "volume_above_measured_percent": 9.0, "vCPU_hours": 50, "longest_run": "Our DFT code, PBE0 relaxation (12 atoms, 108 k-points, spin-polarised, 9 steps): 40 min on 32 vCPUs (AMD EPYC)"}, {"method": "r²SCAN0, among a few collinear orders from r²SCAN's search", "program": "our DFT code", "notes": ["In a magnetic alloy or element, r²SCAN0 has several states of the d orbitals, and one of lower symmetry may lie below this one. In our tests in HSE06 one did in four of eight such metals, by 0.04 to 0.21 eV per atom. Opposed spins can themselves lower the symmetry and reach such a state, so the difference between the two orders may be off by as much."], "values": {"magnetic order": "antiferromagnetic"}, "volume_above_measured_percent": 10.8, "vCPU_hours": 71, "longest_run": "Our DFT code, r²SCAN0 relaxation (12 atoms, 108 k-points, spin-polarised, 11 steps): 58 min on 32 vCPUs (Intel Xeon)", "notes_on_the_results": {"notes": ["Its relaxed structure has space group R-3m, to within 0.1 Å."]}}, {"method": "r²SCANh, among a few collinear orders from r²SCAN's search", "program": "our DFT code", "notes": ["In a magnetic alloy or element, r²SCANh has several states of the d orbitals, and one of lower symmetry may lie below this one. In our tests in HSE06 one did in four of eight such metals, by 0.04 to 0.21 eV per atom. Opposed spins can themselves lower the symmetry and reach such a state, so the difference between the two orders may be off by as much."], "values": {"magnetic order": "ferromagnetic"}, "volume_above_measured_percent": 1.1, "vCPU_hours": 30, "longest_run": "Our DFT code, r²SCANh relaxation (12 atoms, 108 k-points, spin-polarised, 8 steps): 28 min on 32 vCPUs (AMD EPYC)"}]}, "without_a_value": [{"methods": ["PBE+U in our DFT code"], "why": "Our set-up doesn't run it: PBE+U's Hubbard U and elements' energies were fitted to oxides, and don't hold in an alloy."}, {"methods": ["SCAN in VASP"], "why": "Our set-up doesn't run it."}], "notes_on_the_results": {"notes_on_several_methods": [{"methods": ["B3LYP, among a few collinear orders from r²SCAN's search", "HSE06, among a few collinear orders from r²SCAN's search", "HSEsol, among a few collinear orders from r²SCAN's search", "PBE0, among a few collinear orders from r²SCAN's search"], "note": "Its relaxed structure has space group R3m."}]}}